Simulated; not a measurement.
{"formula": "ZrO2", "space_group": "P2_1/c", "property": "thermal expansion", "units": {"linear thermal expansion": "10⁻⁶/K"}, "notes": ["The starting structure is a measured one from the Crystallography Open Database, with 12 atoms in the primitive cell.", "A method without structure_from relaxed the crystal itself. Its time sums all of its runs on this crystal, with any search of magnetic orders. A method with structure_from starts from that ground state, whose runs its time leaves out, and so does one with relaxed_again_from, which then relaxes the crystal by its own method. Runs on elements and free atoms, which many crystals share, are mostly left out too. Machines differ, so like runs' times can differ severalfold. K-points are counted before symmetry."], "notes_on_several_methods": [{"methods": "all", "note": "This first-order formula was chosen here over the full quasi-harmonic one because it matched measured expansions better, and this crystal may have been among those compared."}], "measured": [{"quantity": "linear thermal expansion", "value": 7.07, "conditions": "at room temperature", "source": "quoted by Schick et al., arXiv:1701.03966, 2017"}], "calculated": {"learned potentials": [{"method": "PET-MAD, quasi-harmonic to first order, on a structure that the potential relaxed and DFT didn't, at 300 K", "program": "the learned potential PET-MAD", "relaxed_again_from": "r²SCAN", "calculation": "quasi-harmonic phonons in a learned potential", "qualified_as": {"linear thermal expansion": "a mean over directions"}, "values": {"linear thermal expansion": 6.17}, "minus_measured": {"linear thermal expansion": -0.9}, "vCPU_hours": 0.17, "longest_run": "The learned potential PET-MAD, relaxation, and quasi-harmonic phonons in supercells (12-atom unit cell): 2.3 min on 4 vCPUs (AMD EPYC)"}, {"method": "PET-OMAD, quasi-harmonic to first order, on a structure that the potential relaxed and DFT didn't, at 300 K", "program": "the learned potential PET-OMAD", "relaxed_again_from": "r²SCAN", "calculation": "quasi-harmonic phonons in a learned potential", "qualified_as": {"linear thermal expansion": "a mean over directions"}, "values": {"linear thermal expansion": 4.5}, "minus_measured": {"linear thermal expansion": -2.57}, "vCPU_hours": 0.13, "longest_run": "The learned potential PET-OMAD, relaxation, and quasi-harmonic phonons in supercells (12-atom unit cell): 1.8 min on 4 vCPUs (AMD EPYC)"}, {"method": "PET-OMat, quasi-harmonic to first order, on a structure that the potential relaxed and DFT didn't, at 300 K", "program": "the learned potential PET-OMat", "relaxed_again_from": "r²SCAN", "calculation": "quasi-harmonic phonons in a learned potential", "qualified_as": {"linear thermal expansion": "a mean over directions"}, "values": {"linear thermal expansion": 6.52}, "minus_measured": {"linear thermal expansion": -0.55}, "vCPU_hours": 0.13, "longest_run": "The learned potential PET-OMat, relaxation, and quasi-harmonic phonons in supercells (12-atom unit cell): 1.8 min on 4 vCPUs (AMD EPYC)"}], "GGAs": [{"method": "PBEsol, quasi-harmonic to first order, at 300 K, on the crystal relaxed again in that", "program": "The DFT code; the learned potential PET-OMAD; the learned potential PET-MAD; the learned potential PET-OMat", "relaxed_again_from": "r²SCAN", "calculation": "quasi-harmonic phonons", "qualified_as": {"linear thermal expansion": "a mean over directions"}, "notes": ["Learned potentials only chose its wavevectors and screened its stability."], "values": {"linear thermal expansion": 6.41}, "minus_measured": {"linear thermal expansion": -0.66}, "vCPU_hours": 1.1, "longest_run": "PBEsol single point (24 atoms, 40 k-points): 29 s on 4 vCPUs (Intel Xeon)"}], "meta-GGAs": [{"method": "r²SCAN, quasi-harmonic to first order, at 300 K", "program": "The DFT code; the learned potential PET-OMAD; the learned potential PET-MAD; the learned potential PET-OMat", "structure_from": "r²SCAN", "calculation": "quasi-harmonic phonons", "qualified_as": {"linear thermal expansion": "a mean over directions"}, "notes": ["Learned potentials only chose its wavevectors and screened its stability."], "values": {"linear thermal expansion": 6.15}, "minus_measured": {"linear thermal expansion": -0.92}, "vCPU_hours": 11, "longest_run": "r²SCAN single point (48 atoms, 18 k-points): 68 s on 16 vCPUs (AMD EPYC)"}]}}